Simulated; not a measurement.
{"formula": "CeCu2Si2", "space_group": "I4/mmm", "property": "Sommerfeld coefficient", "units": {"Sommerfeld coefficient": "mJ/(mol K²)"}, "notes": ["A measured coefficient includes the enhancement of the electrons' mass by phonons and by spin fluctuations.", "The measured volume is a single paper's, mostly at room temperature, and other papers' can differ from it by 1 or 2%.", "A value from a ground state's bands leaves out spin–orbit coupling.", "The starting structure is a measured one from the Crystallography Open Database, with 5 atoms in the primitive cell.", "Each ground state has the lowest of a few collinear magnetic orders, which needn't be the real crystal's.", "A method without structure_from relaxed the crystal itself. Its time sums all of its runs on this crystal, with any search of magnetic orders. A method with structure_from starts from that ground state, whose runs its time leaves out, and so does one with relaxed_again_from, which then relaxes the crystal by its own method. Runs on elements and free atoms, which many crystals share, are mostly left out too. Machines differ, so like runs' times can differ severalfold. K-points are counted before symmetry."], "measured": [{"quantity": "Sommerfeld coefficient", "value": 1000, "conditions": "roughly, extrapolated to 0 K, from the specific heat, on a polycrystal", "source": "quoted by Smidman et al., arXiv:2303.01901, 2023"}], "calculated": {"the local density approximation": [{"method": "LDA's bands alone, averaged over about 0.1 eV", "program": "our DFT code", "values": {"Sommerfeld coefficient": 8}, "minus_measured": {"Sommerfeld coefficient": -992}, "volume_above_measured_percent": -7.3, "magnetic_order": "none", "vCPU_hours": 0.47, "longest_run": "Our DFT code, LDA single point (10 atoms, 256 k-points, spin-polarised, light settings): 2.6 min on 4 vCPUs (Intel Xeon)"}], "GGAs": [{"method": "AM05's bands alone, averaged over about 0.1 eV", "program": "VASP 6.6.1", "values": {"Sommerfeld coefficient": 9}, "minus_measured": {"Sommerfeld coefficient": -991}, "volume_above_measured_percent": -5.1, "magnetic_order": "none"}, {"method": "BLYP's bands alone, averaged over about 0.1 eV", "program": "our DFT code", "qualified_as": {"Sommerfeld coefficient": "in its own antiferromagnetic order"}, "values": {"Sommerfeld coefficient": 12}, "minus_measured": {"Sommerfeld coefficient": -988}, "volume_above_measured_percent": 5.2, "magnetic_order": "antiferromagnetic", "vCPU_hours": 6.5, "longest_run": "Our DFT code, BLYP single point (10 atoms, 576 k-points, spin-polarised): 6.0 min on 16 vCPUs (AMD EPYC)"}, {"method": "PBE's bands alone, averaged over about 0.1 eV", "program": "our DFT code", "qualified_as": {"Sommerfeld coefficient": "in its own antiferromagnetic order"}, "values": {"Sommerfeld coefficient": 10}, "minus_measured": {"Sommerfeld coefficient": -990}, "volume_above_measured_percent": -1.1, "magnetic_order": "antiferromagnetic, undecided", "vCPU_hours": 1.3, "longest_run": "Our DFT code, PBE single point (5 atoms, 1,125 k-points, spin-polarised): 88 s on 16 vCPUs (Intel Xeon)"}, {"method": "PBEsol's bands alone, averaged over about 0.1 eV", "program": "our DFT code", "values": {"Sommerfeld coefficient": 9}, "minus_measured": {"Sommerfeld coefficient": -991}, "volume_above_measured_percent": -5.0, "magnetic_order": "none", "vCPU_hours": 0.7, "longest_run": "Our DFT code, PBEsol single point (10 atoms, 256 k-points, spin-polarised, light settings): 2.8 min on 4 vCPUs (Intel Xeon)"}, {"method": "revPBE's bands alone, averaged over about 0.1 eV", "program": "our DFT code", "qualified_as": {"Sommerfeld coefficient": "in its own antiferromagnetic order"}, "values": {"Sommerfeld coefficient": 11}, "minus_measured": {"Sommerfeld coefficient": -989}, "volume_above_measured_percent": 0.7, "magnetic_order": "antiferromagnetic, undecided", "vCPU_hours": 1.1, "longest_run": "Our DFT code, revPBE relaxation (5 atoms, 512 k-points, spin-polarised, 5 steps): 81 s on 4 vCPUs (Intel Xeon)"}, {"method": "RPBE's bands alone, averaged over about 0.1 eV", "program": "our DFT code", "qualified_as": {"Sommerfeld coefficient": "in its own antiferromagnetic order"}, "values": {"Sommerfeld coefficient": 11}, "minus_measured": {"Sommerfeld coefficient": -989}, "volume_above_measured_percent": 1.4, "magnetic_order": "antiferromagnetic, undecided", "vCPU_hours": 1.3, "longest_run": "Our DFT code, RPBE single point (10 atoms, 576 k-points, spin-polarised): 82 s on 4 vCPUs (AMD EPYC)"}], "GGAs with dispersion forces": [{"method": "optB86b-vdW's bands alone, averaged over about 0.1 eV", "program": "VASP 6.6.1", "qualified_as": {"Sommerfeld coefficient": "in its own antiferromagnetic order"}, "values": {"Sommerfeld coefficient": 10}, "minus_measured": {"Sommerfeld coefficient": -990}, "volume_above_measured_percent": -2.3, "magnetic_order": "antiferromagnetic, undecided"}, {"method": "optB88-vdW's bands alone, averaged over about 0.1 eV", "program": "VASP 6.6.1", "qualified_as": {"Sommerfeld coefficient": "in its own antiferromagnetic order"}, "values": {"Sommerfeld coefficient": 11}, "minus_measured": {"Sommerfeld coefficient": -989}, "volume_above_measured_percent": -0.2, "magnetic_order": "antiferromagnetic, undecided"}, {"method": "PBE+D3's bands alone, averaged over about 0.1 eV", "program": "our DFT code", "values": {"Sommerfeld coefficient": 9}, "minus_measured": {"Sommerfeld coefficient": -991}, "volume_above_measured_percent": -5.2, "magnetic_order": "none", "vCPU_hours": 0.65, "longest_run": "Our DFT code, PBE+D3 single point (10 atoms, 256 k-points, spin-polarised, light settings): 2.5 min on 4 vCPUs (Intel Xeon)"}, {"method": "rev-vdW-DF2's bands alone, averaged over about 0.1 eV", "program": "VASP 6.6.1", "qualified_as": {"Sommerfeld coefficient": "in its own antiferromagnetic order"}, "values": {"Sommerfeld coefficient": 10}, "minus_measured": {"Sommerfeld coefficient": -990}, "volume_above_measured_percent": -2.1, "magnetic_order": "antiferromagnetic, undecided"}, {"method": "revPBE+D3's bands alone, averaged over about 0.1 eV", "program": "our DFT code", "values": {"Sommerfeld coefficient": 8}, "minus_measured": {"Sommerfeld coefficient": -992}, "volume_above_measured_percent": -7.1, "magnetic_order": "none", "vCPU_hours": 0.55, "longest_run": "Our DFT code, revPBE+D3 single point (10 atoms, 256 k-points, spin-polarised, light settings): 3.2 min on 4 vCPUs (Intel Xeon)"}, {"method": "rVV10's bands alone, averaged over about 0.1 eV", "program": "VASP 6.6.1", "values": {"Sommerfeld coefficient": 10}, "minus_measured": {"Sommerfeld coefficient": -990}, "volume_above_measured_percent": 0.6, "magnetic_order": "none, undecided"}, {"method": "vdW-DF-cx's bands alone, averaged over about 0.1 eV", "program": "VASP 6.6.1", "values": {"Sommerfeld coefficient": 9}, "minus_measured": {"Sommerfeld coefficient": -991}, "volume_above_measured_percent": -3.6, "magnetic_order": "none, undecided"}, {"method": "vdW-DF2's bands alone, averaged over about 0.1 eV", "program": "VASP 6.6.1", "qualified_as": {"Sommerfeld coefficient": "in its own antiferromagnetic order"}, "values": {"Sommerfeld coefficient": 8}, "minus_measured": {"Sommerfeld coefficient": -992}, "volume_above_measured_percent": 9.1, "magnetic_order": "antiferromagnetic, undecided"}, {"method": "vdW-DF3-opt2's bands alone, averaged over about 0.1 eV", "program": "VASP 6.6.1", "qualified_as": {"Sommerfeld coefficient": "in its own antiferromagnetic order"}, "values": {"Sommerfeld coefficient": 10}, "minus_measured": {"Sommerfeld coefficient": -990}, "volume_above_measured_percent": -2.5, "magnetic_order": "antiferromagnetic, undecided"}], "meta-GGAs": [{"method": "r²SCAN's bands alone, averaged over about 0.1 eV", "program": "our DFT code", "qualified_as": {"Sommerfeld coefficient": "in its own antiferromagnetic order"}, "values": {"Sommerfeld coefficient": 5}, "minus_measured": {"Sommerfeld coefficient": -995}, "volume_above_measured_percent": -1.2, "magnetic_order": "antiferromagnetic", "vCPU_hours": 8.2, "longest_run": "Our DFT code, r²SCAN single point (10 atoms, 576 k-points, spin-polarised): 12 min on 16 vCPUs (Intel Xeon)"}, {"method": "r²SCAN's bands alone, averaged over about 0.1 eV", "program": "VASP 6.6.1", "qualified_as": {"Sommerfeld coefficient": "in its own antiferromagnetic order"}, "values": {"Sommerfeld coefficient": 5}, "minus_measured": {"Sommerfeld coefficient": -995}, "volume_above_measured_percent": -1.1, "magnetic_order": "antiferromagnetic, undecided"}, {"method": "r²SCAN+D3's bands alone, averaged over about 0.1 eV", "program": "our DFT code", "qualified_as": {"Sommerfeld coefficient": "in its own antiferromagnetic order"}, "values": {"Sommerfeld coefficient": 5}, "minus_measured": {"Sommerfeld coefficient": -995}, "volume_above_measured_percent": -3.2, "magnetic_order": "antiferromagnetic", "vCPU_hours": 5.4, "longest_run": "Our DFT code, r²SCAN+D3 relaxation (10 atoms, 240 k-points, spin-polarised, 4 steps): 5.8 min on 16 vCPUs (Intel Xeon)"}, {"method": "r²SCAN+D4's bands alone, averaged over about 0.1 eV", "program": "our DFT code", "qualified_as": {"Sommerfeld coefficient": "in its own antiferromagnetic order"}, "values": {"Sommerfeld coefficient": 5}, "minus_measured": {"Sommerfeld coefficient": -995}, "volume_above_measured_percent": -2.4, "magnetic_order": "antiferromagnetic", "vCPU_hours": 6.5, "longest_run": "Our DFT code, r²SCAN+D4 single point (10 atoms, 576 k-points, spin-polarised): 8.0 min on 16 vCPUs (AMD EPYC)"}, {"method": "r²SCAN+rVV10's bands alone, averaged over about 0.1 eV", "program": "our DFT code", "qualified_as": {"Sommerfeld coefficient": "in its own antiferromagnetic order"}, "values": {"Sommerfeld coefficient": 5}, "minus_measured": {"Sommerfeld coefficient": -995}, "volume_above_measured_percent": -2.2, "magnetic_order": "antiferromagnetic", "vCPU_hours": 4.5, "longest_run": "Our DFT code, r²SCAN+rVV10 single point (10 atoms, 576 k-points, spin-polarised): 3.4 min on 16 vCPUs (AMD EPYC)"}]}, "without_a_value": [{"methods": ["LAK in VASP", "SCAN in VASP", "MS2 in VASP"], "why": "It gave no result. The electrons settled in another state when the bands were calculated."}]}